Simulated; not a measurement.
{"formula": "Tb4GaSbS9", "space_group": "Aea2", "property": "cell", "units": {"volume": "Å³ per atom", "a": "Å", "b": "Å", "c": "Å"}, "notes": ["The measured volume is a single paper's, mostly at room temperature, and other papers' can differ from it by 1 or 2%.", "A calculated cell leaves out zero-point and thermal expansion, unless its method names them.", "The starting structure is a measured one from the Crystallography Open Database, with 60 atoms in the primitive cell.", "Our PAW files hold the 4f electrons of Tb in the core, as those of a trivalent ion, so its 4f moments and levels are left out unless a method treats that shell by name.", "A method without structure_from relaxed the crystal itself. Its time sums all of its runs on this crystal, with any search of magnetic orders. A method with structure_from starts from that ground state, whose runs its time leaves out, and so does one with relaxed_again_from, which then relaxes the crystal by its own method. Runs on elements and free atoms, which many crystals share, are mostly left out too. Machines differ, so like runs' times can differ severalfold. K-points are counted before symmetry."], "measured": [{"quantity": "volume", "value": 21.94, "conditions": "at an unlisted temperature", "source": "Chen et al., Journal of the American Chemical Society, 2011; COD 4105842"}, {"quantity": "a", "value": 13.53, "conditions": "at an unlisted temperature", "source": "Chen et al., Journal of the American Chemical Society, 2011; COD 4105842"}, {"quantity": "b", "value": 13.85, "conditions": "at an unlisted temperature", "source": "Chen et al., Journal of the American Chemical Society, 2011; COD 4105842"}, {"quantity": "c", "value": 14.05, "conditions": "at an unlisted temperature", "source": "Chen et al., Journal of the American Chemical Society, 2011; COD 4105842"}], "calculated": {"the local density approximation": [{"method": "LDA", "program": "our DFT code", "values": {"volume": 20.63, "a": 13.272, "b": 13.518, "c": 13.801}, "minus_measured": {"volume": -1.31, "a": -0.258, "b": -0.332, "c": -0.249}, "volume_above_measured_percent": -6.0, "vCPU_hours": 3.7, "longest_run": "Our DFT code, LDA single point with band energies (60 atoms, 8 k-points, bands at 31 k-points): 5.0 min on 16 vCPUs (Intel Xeon)"}], "GGAs": [{"method": "AM05", "program": "VASP 6.6.1", "values": {"volume": 21.42, "a": 13.402, "b": 13.676, "c": 14.028}, "minus_measured": {"volume": -0.52, "a": -0.128, "b": -0.174, "c": -0.022}, "volume_above_measured_percent": -2.4}, {"method": "BLYP", "program": "our DFT code", "values": {"volume": 24.14, "a": 13.823, "b": 14.32, "c": 14.633}, "minus_measured": {"volume": 2.2, "a": 0.293, "b": 0.47, "c": 0.583}, "volume_above_measured_percent": 10.0, "vCPU_hours": 2.7, "longest_run": "Our DFT code, BLYP relaxation (60 atoms, 8 k-points, 13 steps): 3.8 min on 16 vCPUs (AMD EPYC)"}, {"method": "PBE", "program": "VASP 6.6.1", "values": {"volume": 22.43, "a": 13.579, "b": 13.919, "c": 14.244}, "minus_measured": {"volume": 0.49, "a": 0.049, "b": 0.069, "c": 0.194}, "volume_above_measured_percent": 2.3}, {"method": "PBE", "program": "our DFT code", "values": {"volume": 22.46, "a": 13.585, "b": 13.923, "c": 14.25}, "minus_measured": {"volume": 0.52, "a": 0.055, "b": 0.073, "c": 0.2}, "volume_above_measured_percent": 2.4, "vCPU_hours": 3.8, "longest_run": "Our DFT code, PBE relaxation (60 atoms, 8 k-points, 10 steps): 4.4 min on 16 vCPUs (Intel Xeon)"}, {"method": "PBEsol", "program": "our DFT code", "values": {"volume": 21.26, "a": 13.386, "b": 13.654, "c": 13.96}, "minus_measured": {"volume": -0.68, "a": -0.144, "b": -0.196, "c": -0.09}, "volume_above_measured_percent": -3.1, "vCPU_hours": 2.7, "longest_run": "Our DFT code, PBEsol single point with band energies (60 atoms, 8 k-points, bands at 47 k-points): 4.1 min on 16 vCPUs (AMD EPYC)"}, {"method": "PBEsol", "program": "VASP 6.6.1", "values": {"volume": 21.24, "a": 13.385, "b": 13.648, "c": 13.955}, "minus_measured": {"volume": -0.7, "a": -0.145, "b": -0.202, "c": -0.095}, "volume_above_measured_percent": -3.2}, {"method": "revPBE", "program": "our DFT code", "values": {"volume": 23.13, "a": 13.681, "b": 14.072, "c": 14.415}, "minus_measured": {"volume": 1.19, "a": 0.151, "b": 0.222, "c": 0.365}, "volume_above_measured_percent": 5.4, "vCPU_hours": 3.2, "longest_run": "Our DFT code, revPBE relaxation (60 atoms, 8 k-points, 9 steps): 3.4 min on 16 vCPUs (AMD EPYC)"}, {"method": "RPBE", "program": "our DFT code", "values": {"volume": 23.39, "a": 13.719, "b": 14.127, "c": 14.48}, "minus_measured": {"volume": 1.45, "a": 0.189, "b": 0.277, "c": 0.43}, "volume_above_measured_percent": 6.6, "vCPU_hours": 3.1, "longest_run": "Our DFT code, RPBE relaxation (60 atoms, 8 k-points, 8 steps): 3.3 min on 16 vCPUs (AMD EPYC)"}], "GGAs with dispersion forces": [{"method": "BEEF-vdW", "program": "VASP 6.6.1", "values": {"volume": 22.69, "a": 13.645, "b": 14.016, "c": 14.238}, "minus_measured": {"volume": 0.75, "a": 0.115, "b": 0.166, "c": 0.188}, "volume_above_measured_percent": 3.4}, {"method": "optB86b-vdW", "program": "VASP 6.6.1", "values": {"volume": 21.72, "a": 13.493, "b": 13.785, "c": 14.011}, "minus_measured": {"volume": -0.22, "a": -0.037, "b": -0.065, "c": -0.039}, "volume_above_measured_percent": -1.0}, {"method": "optB88-vdW", "program": "VASP 6.6.1", "values": {"volume": 22.17, "a": 13.568, "b": 13.892, "c": 14.113}, "minus_measured": {"volume": 0.23, "a": 0.038, "b": 0.042, "c": 0.063}, "volume_above_measured_percent": 1.0}, {"method": "PBE+D3", "program": "our DFT code", "values": {"volume": 21.44, "a": 13.441, "b": 13.73, "c": 13.943}, "minus_measured": {"volume": -0.5, "a": -0.089, "b": -0.12, "c": -0.107}, "volume_above_measured_percent": -2.3, "vCPU_hours": 2.9, "longest_run": "Our DFT code, PBE+D3 single point with band energies (60 atoms, 8 k-points, bands at 47 k-points): 5.2 min on 16 vCPUs (AMD EPYC)"}, {"method": "rev-vdW-DF2", "program": "VASP 6.6.1", "values": {"volume": 21.77, "a": 13.501, "b": 13.797, "c": 14.024}, "minus_measured": {"volume": -0.17, "a": -0.029, "b": -0.053, "c": -0.026}, "volume_above_measured_percent": -0.8}, {"method": "revPBE+D3", "program": "our DFT code", "values": {"volume": 21.09, "a": 13.398, "b": 13.673, "c": 13.816}, "minus_measured": {"volume": -0.85, "a": -0.132, "b": -0.177, "c": -0.234}, "volume_above_measured_percent": -3.9, "vCPU_hours": 3.6, "longest_run": "Our DFT code, revPBE+D3 single point with band energies (60 atoms, 8 k-points, bands at 36 k-points): 5.2 min on 16 vCPUs (Intel Xeon)"}, {"method": "rVV10", "program": "VASP 6.6.1", "values": {"volume": 22.65, "a": 13.666, "b": 14.002, "c": 14.204}, "minus_measured": {"volume": 0.71, "a": 0.136, "b": 0.152, "c": 0.154}, "volume_above_measured_percent": 3.2}, {"method": "vdW-DF-cx", "program": "VASP 6.6.1", "values": {"volume": 21.37, "a": 13.433, "b": 13.704, "c": 13.928}, "minus_measured": {"volume": -0.57, "a": -0.097, "b": -0.146, "c": -0.122}, "volume_above_measured_percent": -2.6}, {"method": "vdW-DF2", "program": "VASP 6.6.1", "values": {"volume": 24.19, "a": 13.922, "b": 14.336, "c": 14.545}, "minus_measured": {"volume": 2.25, "a": 0.392, "b": 0.486, "c": 0.495}, "volume_above_measured_percent": 10.3}, {"method": "vdW-DF3-opt2", "program": "VASP 6.6.1", "values": {"volume": 21.63, "a": 13.477, "b": 13.766, "c": 13.989}, "minus_measured": {"volume": -0.31, "a": -0.053, "b": -0.084, "c": -0.061}, "volume_above_measured_percent": -1.4}], "meta-GGAs": [{"method": "LAK", "program": "VASP 6.6.1", "values": {"volume": 23.06, "a": 13.681, "b": 14.107, "c": 14.341}, "minus_measured": {"volume": 1.12, "a": 0.151, "b": 0.257, "c": 0.291}, "volume_above_measured_percent": 5.1}, {"method": "MS2", "program": "VASP 6.6.1", "values": {"volume": 21.78, "a": 13.474, "b": 13.774, "c": 14.085}, "minus_measured": {"volume": -0.16, "a": -0.056, "b": -0.076, "c": 0.035}, "volume_above_measured_percent": -0.7}, {"method": "r²SCAN", "program": "our DFT code", "values": {"volume": 22.18, "a": 13.535, "b": 13.895, "c": 14.151}, "minus_measured": {"volume": 0.24, "a": 0.005, "b": 0.045, "c": 0.101}, "volume_above_measured_percent": 1.1}, {"method": "r²SCAN", "program": "VASP 6.6.1", "values": {"volume": 22.17, "a": 13.536, "b": 13.891, "c": 14.149}, "minus_measured": {"volume": 0.23, "a": 0.006, "b": 0.041, "c": 0.099}, "volume_above_measured_percent": 1.1}, {"method": "r²SCAN+D3", "program": "our DFT code", "values": {"volume": 21.74, "a": 13.469, "b": 13.807, "c": 14.031}, "minus_measured": {"volume": -0.2, "a": -0.061, "b": -0.043, "c": -0.019}, "volume_above_measured_percent": -0.9, "vCPU_hours": 1.6, "longest_run": "Our DFT code, r²SCAN+D3 single point with band energies (60 atoms, 8 k-points, bands at 47 k-points): 2.0 min on 16 vCPUs (AMD EPYC)"}, {"method": "r²SCAN+D4", "program": "our DFT code", "values": {"volume": 21.88, "a": 13.491, "b": 13.834, "c": 14.068}, "minus_measured": {"volume": -0.06, "a": -0.039, "b": -0.016, "c": 0.018}, "volume_above_measured_percent": -0.3, "vCPU_hours": 2.1, "longest_run": "Our DFT code, r²SCAN+D4 single point with band energies (60 atoms, 8 k-points, bands at 35 k-points): 1.7 min on 16 vCPUs (AMD EPYC)"}, {"method": "r²SCAN+rVV10", "program": "our DFT code", "values": {"volume": 21.8, "a": 13.485, "b": 13.82, "c": 14.037}, "minus_measured": {"volume": -0.14, "a": -0.045, "b": -0.03, "c": -0.013}, "volume_above_measured_percent": -0.6}, {"method": "SCAN", "program": "VASP 6.6.1", "values": {"volume": 21.94, "a": 13.498, "b": 13.841, "c": 14.093}, "minus_measured": {"volume": 0.0, "a": -0.032, "b": -0.009, "c": 0.043}, "volume_above_measured_percent": 0.0}], "hybrid functionals": [{"method": "B3LYP", "program": "our DFT code", "values": {"volume": 23.48, "a": 13.701, "b": 14.212, "c": 14.473}, "minus_measured": {"volume": 1.54, "a": 0.171, "b": 0.362, "c": 0.423}, "volume_above_measured_percent": 7.0, "vCPU_hours": 55, "longest_run": "Our DFT code, B3LYP relaxation (60 atoms, 4 k-points, 11 steps): 94 min on 32 vCPUs (AMD EPYC)"}, {"method": "HSE06", "program": "our DFT code", "values": {"volume": 22.11, "a": 13.51, "b": 13.866, "c": 14.164}, "minus_measured": {"volume": 0.17, "a": -0.02, "b": 0.016, "c": 0.114}, "volume_above_measured_percent": 0.8}, {"method": "HSE06+D3", "program": "our DFT code", "values": {"volume": 20.94, "a": 13.336, "b": 13.623, "c": 13.828}, "minus_measured": {"volume": -1.0, "a": -0.194, "b": -0.227, "c": -0.222}, "volume_above_measured_percent": -4.6, "vCPU_hours": 30, "longest_run": "Our DFT code, HSE06+D3 relaxation (60 atoms, 4 k-points, 8 steps): 48 min on 32 vCPUs (Intel Xeon)"}, {"method": "HSEsol", "program": "our DFT code", "values": {"volume": 21.34, "a": 13.384, "b": 13.695, "c": 13.974}, "minus_measured": {"volume": -0.6, "a": -0.146, "b": -0.155, "c": -0.076}, "volume_above_measured_percent": -2.7, "vCPU_hours": 27, "longest_run": "Our DFT code, HSEsol relaxation (60 atoms, 4 k-points, 8 steps): 39 min on 32 vCPUs (AMD EPYC)"}, {"method": "PBE0", "program": "our DFT code", "values": {"volume": 22.1, "a": 13.509, "b": 13.873, "c": 14.15}, "minus_measured": {"volume": 0.16, "a": -0.021, "b": 0.023, "c": 0.1}, "volume_above_measured_percent": 0.7, "vCPU_hours": 37, "longest_run": "Our DFT code, PBE0 relaxation (60 atoms, 4 k-points, 5 steps): 48 min on 32 vCPUs (Intel Xeon)"}, {"method": "r²SCAN0", "program": "our DFT code", "values": {"volume": 22.03, "a": 13.498, "b": 13.87, "c": 14.119}, "minus_measured": {"volume": 0.09, "a": -0.032, "b": 0.02, "c": 0.069}, "volume_above_measured_percent": 0.4, "vCPU_hours": 25, "longest_run": "Our DFT code, r²SCAN0 relaxation (60 atoms, 4 k-points, 6 steps): 34 min on 32 vCPUs (Intel Xeon)"}, {"method": "r²SCANh", "program": "our DFT code", "values": {"volume": 22.11, "a": 13.519, "b": 13.884, "c": 14.139}, "minus_measured": {"volume": 0.17, "a": -0.011, "b": 0.034, "c": 0.089}, "volume_above_measured_percent": 0.8, "vCPU_hours": 22, "longest_run": "Our DFT code, r²SCANh relaxation (60 atoms, 4 k-points, 6 steps): 22 min on 32 vCPUs (AMD EPYC)"}]}, "without_a_value": [{"methods": ["HSE06 in VASP"], "why": "Our set-up doesn't run it."}, {"methods": ["r²SCAN in ABINIT"], "why": "Our set-up doesn't run it."}, {"methods": ["r²SCAN-L in VASP"], "why": "Our set-up doesn't run it."}, {"methods": ["OFR2 in VASP"], "why": "Our set-up doesn't run it."}]}